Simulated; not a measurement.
{"formula": "TaC", "space_group": "Fm-3m", "property": "stiffness", "units": {"bulk modulus": "GPa", "isotropic shear modulus": "GPa", "isotropic Young's modulus": "GPa", "hardness": "GPa"}, "notes": ["Crystals usually soften as they warm, so a modulus that is measured at room temperature tends to lie below the true one at 0 K.", "A hardness depends on the load, and on the sample's defects and grain size.", "The starting structure is a measured one from the Crystallography Open Database, with 2 atoms in the primitive cell.", "A method without structure_from relaxed the crystal itself. Its time sums all of its runs on this crystal, with any search of magnetic orders. A method with structure_from starts from that ground state, whose runs its time leaves out, and so does one with relaxed_again_from, which then relaxes the crystal by its own method. Runs on elements and free atoms, which many crystals share, are mostly left out too. Machines differ, so like runs' times can differ severalfold. K-points are counted before symmetry."], "notes_on_several_methods": [{"methods": ["B3LYP", "PBE0", "r²SCAN0", "r²SCANh"], "note": "With unscreened exchange a metal's shear constants may be further off."}], "caution": "Some of these results are doubtful; see the notes after them.", "measured": [{"quantity": "bulk modulus", "value": 344, "conditions": "at room temperature", "source": "quoted by Lu et al., Acta Materialia, 2007"}, {"quantity": "isotropic shear modulus", "value": 216, "conditions": "at room temperature", "source": "quoted by Lu et al., Acta Materialia, 2007"}, {"quantity": "isotropic Young's modulus", "value": 537, "conditions": "at room temperature", "source": "quoted by Lu et al., Acta Materialia, 2007"}, {"quantity": "isotropic Poisson's ratio", "value": 0.24, "conditions": "at room temperature", "source": "quoted by Lu et al., Acta Materialia, 2007"}, {"quantity": "hardness", "value": 16.7, "conditions": "on a bulk sample", "source": "quoted by Magnuson et al., arXiv:2112.14099, 2021"}], "calculated": {"the local density approximation": [{"method": "LDA", "program": "our DFT code", "structure_from": "LDA", "calculation": "small strains", "values": {"bulk modulus": 361, "isotropic shear modulus": 241, "isotropic Young's modulus": 590, "isotropic Poisson's ratio": 0.227}, "minus_measured": {"bulk modulus": 17, "isotropic shear modulus": 25, "isotropic Young's modulus": 53, "isotropic Poisson's ratio": -0.013}, "vCPU_hours": 0.022, "longest_run": "Our DFT code, LDA relaxation in a fixed cell for the elastic constants (2 atoms, 26×26×26 k-mesh, 1 step): 3 s on 16 vCPUs (Intel Xeon)"}], "GGAs": [{"method": "AM05", "program": "VASP 6.6.1", "structure_from": "AM05", "calculation": "small strains", "values": {"bulk modulus": 349, "isotropic shear modulus": 234, "isotropic Young's modulus": 574, "isotropic Poisson's ratio": 0.226}, "minus_measured": {"bulk modulus": 5, "isotropic shear modulus": 18, "isotropic Young's modulus": 37, "isotropic Poisson's ratio": -0.014}}, {"method": "BLYP", "program": "our DFT code", "structure_from": "BLYP", "calculation": "small strains", "values": {"bulk modulus": 299, "isotropic shear modulus": 200, "isotropic Young's modulus": 490, "isotropic Poisson's ratio": 0.227}, "minus_measured": {"bulk modulus": -45, "isotropic shear modulus": -16, "isotropic Young's modulus": -47, "isotropic Poisson's ratio": -0.013}, "vCPU_hours": 0.036, "longest_run": "Our DFT code, BLYP relaxation in a fixed cell for the elastic constants (2 atoms, 26×26×26 k-mesh, 1 step): 5 s on 16 vCPUs (AMD EPYC)"}, {"method": "PBE", "program": "our DFT code", "structure_from": "PBE", "calculation": "small strains", "values": {"bulk modulus": 326, "isotropic shear modulus": 220, "isotropic Young's modulus": 538, "isotropic Poisson's ratio": 0.225}, "minus_measured": {"bulk modulus": -18, "isotropic shear modulus": 4, "isotropic Young's modulus": 1, "isotropic Poisson's ratio": -0.015}, "vCPU_hours": 0.027, "longest_run": "Our DFT code, PBE relaxation in a fixed cell for the elastic constants (2 atoms, 26×26×26 k-mesh, 1 step): 3 s on 16 vCPUs (AMD EPYC)"}, {"method": "PBEsol", "program": "our DFT code", "structure_from": "PBEsol", "calculation": "small strains", "values": {"bulk modulus": 346, "isotropic shear modulus": 232, "isotropic Young's modulus": 570, "isotropic Poisson's ratio": 0.226}, "minus_measured": {"bulk modulus": 2, "isotropic shear modulus": 16, "isotropic Young's modulus": 33, "isotropic Poisson's ratio": -0.014}, "vCPU_hours": 0.036, "longest_run": "Our DFT code, PBEsol relaxation in a fixed cell for the elastic constants (2 atoms, 26×26×26 k-mesh, 1 step): 5 s on 16 vCPUs (AMD EPYC)"}, {"method": "revPBE", "program": "our DFT code", "structure_from": "revPBE", "calculation": "small strains", "values": {"bulk modulus": 317, "isotropic shear modulus": 215, "isotropic Young's modulus": 526, "isotropic Poisson's ratio": 0.224}, "minus_measured": {"bulk modulus": -27, "isotropic shear modulus": -1, "isotropic Young's modulus": -11, "isotropic Poisson's ratio": -0.016}, "vCPU_hours": 0.031, "longest_run": "Our DFT code, revPBE relaxation in a fixed cell for the elastic constants (2 atoms, 26×26×26 k-mesh, 1 step): 4 s on 16 vCPUs (AMD EPYC)"}, {"method": "RPBE", "program": "our DFT code", "structure_from": "RPBE", "calculation": "small strains", "values": {"bulk modulus": 314, "isotropic shear modulus": 213, "isotropic Young's modulus": 521, "isotropic Poisson's ratio": 0.224}, "minus_measured": {"bulk modulus": -30, "isotropic shear modulus": -3, "isotropic Young's modulus": -16, "isotropic Poisson's ratio": -0.016}, "vCPU_hours": 0.027, "longest_run": "Our DFT code, RPBE relaxation in a fixed cell for the elastic constants (2 atoms, 26×26×26 k-mesh, 1 step): 3 s on 16 vCPUs (AMD EPYC)"}], "GGAs with dispersion forces": [{"method": "BEEF-vdW", "program": "VASP 6.6.1", "structure_from": "BEEF-vdW", "calculation": "small strains", "values": {"bulk modulus": 325, "isotropic shear modulus": 219, "isotropic Young's modulus": 536, "isotropic Poisson's ratio": 0.225}, "minus_measured": {"bulk modulus": -19, "isotropic shear modulus": 3, "isotropic Young's modulus": -1, "isotropic Poisson's ratio": -0.015}}, {"method": "optB86b-vdW", "program": "VASP 6.6.1", "structure_from": "optB86b-vdW", "calculation": "small strains", "values": {"bulk modulus": 336, "isotropic shear modulus": 224, "isotropic Young's modulus": 550, "isotropic Poisson's ratio": 0.227}, "minus_measured": {"bulk modulus": -8, "isotropic shear modulus": 8, "isotropic Young's modulus": 13, "isotropic Poisson's ratio": -0.013}}, {"method": "optB88-vdW", "program": "VASP 6.6.1", "structure_from": "optB88-vdW", "calculation": "small strains", "values": {"bulk modulus": 326, "isotropic shear modulus": 217, "isotropic Young's modulus": 533, "isotropic Poisson's ratio": 0.228}, "minus_measured": {"bulk modulus": -18, "isotropic shear modulus": 1, "isotropic Young's modulus": -4, "isotropic Poisson's ratio": -0.012}}, {"method": "PBE+D3", "program": "our DFT code", "structure_from": "PBE+D3", "calculation": "small strains", "values": {"bulk modulus": 341, "isotropic shear modulus": 232, "isotropic Young's modulus": 568, "isotropic Poisson's ratio": 0.223}, "minus_measured": {"bulk modulus": -3, "isotropic shear modulus": 16, "isotropic Young's modulus": 31, "isotropic Poisson's ratio": -0.017}, "vCPU_hours": 0.031, "longest_run": "Our DFT code, PBE+D3 relaxation in a fixed cell for the elastic constants (2 atoms, 26×26×26 k-mesh, 1 step): 4 s on 16 vCPUs (Intel Xeon)"}, {"method": "rev-vdW-DF2", "program": "VASP 6.6.1", "structure_from": "rev-vdW-DF2", "calculation": "small strains", "values": {"bulk modulus": 334, "isotropic shear modulus": 224, "isotropic Young's modulus": 548, "isotropic Poisson's ratio": 0.227}, "minus_measured": {"bulk modulus": -10, "isotropic shear modulus": 8, "isotropic Young's modulus": 11, "isotropic Poisson's ratio": -0.013}}, {"method": "revPBE+D3", "program": "our DFT code", "structure_from": "revPBE+D3", "calculation": "small strains", "values": {"bulk modulus": 346, "isotropic shear modulus": 239, "isotropic Young's modulus": 583, "isotropic Poisson's ratio": 0.22}, "minus_measured": {"bulk modulus": 2, "isotropic shear modulus": 23, "isotropic Young's modulus": 46, "isotropic Poisson's ratio": -0.02}, "vCPU_hours": 0.049, "longest_run": "Our DFT code, revPBE+D3 relaxation in a fixed cell for the elastic constants (2 atoms, 26×26×26 k-mesh, 1 step): 7 s on 16 vCPUs (AMD EPYC)"}, {"method": "rVV10", "program": "VASP 6.6.1", "structure_from": "rVV10", "calculation": "small strains", "values": {"bulk modulus": 314, "isotropic shear modulus": 207, "isotropic Young's modulus": 509, "isotropic Poisson's ratio": 0.229}, "minus_measured": {"bulk modulus": -30, "isotropic shear modulus": -9, "isotropic Young's modulus": -28, "isotropic Poisson's ratio": -0.011}}, {"method": "vdW-DF-cx", "program": "VASP 6.6.1", "structure_from": "vdW-DF-cx", "calculation": "small strains", "values": {"bulk modulus": 342, "isotropic shear modulus": 228, "isotropic Young's modulus": 560, "isotropic Poisson's ratio": 0.227}, "minus_measured": {"bulk modulus": -2, "isotropic shear modulus": 12, "isotropic Young's modulus": 23, "isotropic Poisson's ratio": -0.013}}, {"method": "vdW-DF2", "program": "VASP 6.6.1", "structure_from": "vdW-DF2", "calculation": "small strains", "values": {"bulk modulus": 285, "isotropic shear modulus": 188, "isotropic Young's modulus": 463, "isotropic Poisson's ratio": 0.229}, "minus_measured": {"bulk modulus": -59, "isotropic shear modulus": -28, "isotropic Young's modulus": -74, "isotropic Poisson's ratio": -0.011}}, {"method": "vdW-DF3-opt2", "program": "VASP 6.6.1", "structure_from": "vdW-DF3-opt2", "calculation": "small strains", "values": {"bulk modulus": 336, "isotropic shear modulus": 225, "isotropic Young's modulus": 552, "isotropic Poisson's ratio": 0.227}, "minus_measured": {"bulk modulus": -8, "isotropic shear modulus": 9, "isotropic Young's modulus": 15, "isotropic Poisson's ratio": -0.013}}], "meta-GGAs": [{"method": "LAK", "program": "VASP 6.6.1", "structure_from": "LAK", "calculation": "small strains", "values": {"bulk modulus": 336, "isotropic shear modulus": 233, "isotropic Young's modulus": 568, "isotropic Poisson's ratio": 0.218}, "minus_measured": {"bulk modulus": -8, "isotropic shear modulus": 17, "isotropic Young's modulus": 31, "isotropic Poisson's ratio": -0.022}}, {"method": "MS2", "program": "VASP 6.6.1", "structure_from": "MS2", "calculation": "small strains", "values": {"bulk modulus": 348, "isotropic shear modulus": 233, "isotropic Young's modulus": 572, "isotropic Poisson's ratio": 0.227}, "minus_measured": {"bulk modulus": 4, "isotropic shear modulus": 17, "isotropic Young's modulus": 35, "isotropic Poisson's ratio": -0.013}}, {"method": "OFR2", "program": "VASP 6.6.1", "structure_from": "OFR2", "calculation": "small strains", "values": {"bulk modulus": 337, "isotropic shear modulus": 222, "isotropic Young's modulus": 545, "isotropic Poisson's ratio": 0.23}, "minus_measured": {"bulk modulus": -7, "isotropic shear modulus": 6, "isotropic Young's modulus": 8, "isotropic Poisson's ratio": -0.01}}, {"method": "revTPSS", "program": "VASP 6.6.1", "structure_from": "revTPSS", "calculation": "small strains", "values": {"bulk modulus": 341, "isotropic shear modulus": 230, "isotropic Young's modulus": 564, "isotropic Poisson's ratio": 0.225}, "minus_measured": {"bulk modulus": -3, "isotropic shear modulus": 14, "isotropic Young's modulus": 27, "isotropic Poisson's ratio": -0.015}}, {"method": "r²SCAN", "program": "our DFT code", "structure_from": "r²SCAN", "calculation": "small strains", "values": {"bulk modulus": 341, "isotropic shear modulus": 232, "isotropic Young's modulus": 567, "isotropic Poisson's ratio": 0.223}, "minus_measured": {"bulk modulus": -3, "isotropic shear modulus": 16, "isotropic Young's modulus": 30, "isotropic Poisson's ratio": -0.017}, "vCPU_hours": 0.084, "longest_run": "Our DFT code, r²SCAN relaxation in a fixed cell for the elastic constants (2 atoms, 26×26×26 k-mesh, 1 step): 11 s on 16 vCPUs (AMD EPYC)"}, {"method": "r²SCAN", "program": "VASP 6.6.1", "structure_from": "r²SCAN", "calculation": "small strains", "values": {"bulk modulus": 342, "isotropic shear modulus": 232, "isotropic Young's modulus": 568, "isotropic Poisson's ratio": 0.224}, "minus_measured": {"bulk modulus": -2, "isotropic shear modulus": 16, "isotropic Young's modulus": 31, "isotropic Poisson's ratio": -0.016}}, {"method": "r²SCAN+D3", "program": "our DFT code", "structure_from": "r²SCAN+D3", "calculation": "small strains", "values": {"bulk modulus": 348, "isotropic shear modulus": 238, "isotropic Young's modulus": 581, "isotropic Poisson's ratio": 0.222}, "minus_measured": {"bulk modulus": 4, "isotropic shear modulus": 22, "isotropic Young's modulus": 44, "isotropic Poisson's ratio": -0.018}, "vCPU_hours": 0.049, "longest_run": "Our DFT code, r²SCAN+D3 relaxation in a fixed cell for the elastic constants (2 atoms, 26×26×26 k-mesh, 1 step): 6 s on 16 vCPUs (AMD EPYC)"}, {"method": "r²SCAN+D4", "program": "our DFT code", "structure_from": "r²SCAN+D4", "calculation": "small strains", "values": {"bulk modulus": 344, "isotropic shear modulus": 235, "isotropic Young's modulus": 574, "isotropic Poisson's ratio": 0.222}, "minus_measured": {"bulk modulus": 0, "isotropic shear modulus": 19, "isotropic Young's modulus": 37, "isotropic Poisson's ratio": -0.018}, "vCPU_hours": 0.063, "longest_run": "Our DFT code, r²SCAN+D4 relaxation in a fixed cell for the elastic constants (2 atoms, 26×26×26 k-mesh, 1 step): 8 s on 16 vCPUs (AMD EPYC)"}, {"method": "r²SCAN+rVV10", "program": "our DFT code", "structure_from": "r²SCAN+rVV10", "calculation": "small strains", "values": {"bulk modulus": 346, "isotropic shear modulus": 236, "isotropic Young's modulus": 576, "isotropic Poisson's ratio": 0.223}, "minus_measured": {"bulk modulus": 2, "isotropic shear modulus": 20, "isotropic Young's modulus": 39, "isotropic Poisson's ratio": -0.017}, "vCPU_hours": 0.1, "longest_run": "Our DFT code, r²SCAN+rVV10 relaxation in a fixed cell for the elastic constants (2 atoms, 26×26×26 k-mesh, 1 step): 16 s on 16 vCPUs (AMD EPYC)"}, {"method": "SCAN", "program": "VASP 6.6.1", "structure_from": "SCAN", "calculation": "small strains", "values": {"bulk modulus": 348, "isotropic shear modulus": 233, "isotropic Young's modulus": 571, "isotropic Poisson's ratio": 0.226}, "minus_measured": {"bulk modulus": 4, "isotropic shear modulus": 17, "isotropic Young's modulus": 34, "isotropic Poisson's ratio": -0.014}}], "hybrid functionals": [{"method": "B3LYP", "program": "our DFT code", "structure_from": "B3LYP", "calculation": "small strains in a hybrid", "notes": ["Our DFT code strained the relaxed crystal in B3LYP. Its stresses are corrected for a coarse k-mesh by runs of r²SCAN."], "caution": "Some of these results are doubtful; see the notes after them.", "values": {"bulk modulus": 328, "isotropic shear modulus": 222, "isotropic Young's modulus": 543, "isotropic Poisson's ratio": 0.225}, "minus_measured": {"bulk modulus": -16, "isotropic shear modulus": 6, "isotropic Young's modulus": 6, "isotropic Poisson's ratio": -0.015}, "vCPU_hours": 0.95, "longest_run": "Our DFT code, B3LYP single point for the elastic constants (2 atoms, 14×14×14 k-mesh): 84 s on 16 vCPUs (Intel Xeon)", "notes_on_the_results": {"notes": ["With 2,744 k-points on the coarse mesh in place of 1,728, the bulk and shear moduli are 328 and 218 GPa, and single strains' stiffnesses move by up to 4%."]}}, {"method": "HSE06", "program": "our DFT code", "structure_from": "HSE06", "calculation": "small strains in HSE06", "notes": ["Our DFT code strained the relaxed crystal in HSE06. Its stresses are corrected for a coarse k-mesh by runs of r²SCAN."], "caution": "Some of these results are doubtful; see the notes after them.", "values": {"bulk modulus": 354, "isotropic shear modulus": 248, "isotropic Young's modulus": 602, "isotropic Poisson's ratio": 0.216}, "minus_measured": {"bulk modulus": 10, "isotropic shear modulus": 32, "isotropic Young's modulus": 65, "isotropic Poisson's ratio": -0.024}, "vCPU_hours": 1.0, "longest_run": "Our DFT code, HSE06 single point for the elastic constants (2 atoms, 14×14×14 k-mesh): 74 s on 16 vCPUs (AMD EPYC)", "notes_on_the_results": {"notes": ["With 2,744 k-points on the coarse mesh in place of 2,000, the bulk and shear moduli are 353 and 243 GPa, and single strains' stiffnesses move by up to 4%."]}}, {"method": "HSE06+D3", "program": "our DFT code", "structure_from": "HSE06+D3", "calculation": "small strains in HSE06", "notes": ["Our DFT code strained the relaxed crystal in HSE06+D3. Its stresses are corrected for a coarse k-mesh by runs of r²SCAN+rVV10."], "caution": "Some of these results are doubtful; see the notes after them.", "values": {"bulk modulus": 375, "isotropic shear modulus": 266, "isotropic Young's modulus": 645, "isotropic Poisson's ratio": 0.213}, "minus_measured": {"bulk modulus": 31, "isotropic shear modulus": 50, "isotropic Young's modulus": 108, "isotropic Poisson's ratio": -0.027}, "vCPU_hours": 1.3, "longest_run": "Our DFT code, HSE06+D3 single point for the elastic constants (2 atoms, 14×14×14 k-mesh): 73 s on 16 vCPUs (AMD EPYC)", "notes_on_the_results": {"notes": ["With 2,744 k-points on the coarse mesh in place of 2,000, the bulk and shear moduli are 375 and 262 GPa, and single strains' stiffnesses move by up to 4%."]}}, {"method": "HSEsol", "program": "our DFT code", "structure_from": "HSEsol", "calculation": "small strains in a hybrid", "notes": ["Our DFT code strained the relaxed crystal in HSEsol. Its stresses are corrected for a coarse k-mesh by runs of r²SCAN."], "caution": "Some of these results are doubtful; see the notes after them.", "values": {"bulk modulus": 367, "isotropic shear modulus": 256, "isotropic Young's modulus": 623, "isotropic Poisson's ratio": 0.217}, "minus_measured": {"bulk modulus": 23, "isotropic shear modulus": 40, "isotropic Young's modulus": 86, "isotropic Poisson's ratio": -0.023}, "vCPU_hours": 1.0, "longest_run": "Our DFT code, HSEsol single point for the elastic constants (2 atoms, 14×14×14 k-mesh): 89 s on 16 vCPUs (AMD EPYC)", "notes_on_the_results": {"notes": ["With 2,744 k-points on the coarse mesh in place of 2,000, the bulk and shear moduli are 367 and 252 GPa, and single strains' stiffnesses move by up to 4%."]}}, {"method": "PBE0", "program": "our DFT code", "structure_from": "PBE0", "calculation": "small strains in a hybrid", "notes": ["Our DFT code strained the relaxed crystal in PBE0. Its stresses are corrected for a coarse k-mesh by runs of r²SCAN."], "caution": "Some of these results are doubtful; see the notes after them.", "values": {"bulk modulus": 355, "isotropic shear modulus": 248, "isotropic Young's modulus": 603, "isotropic Poisson's ratio": 0.217}, "minus_measured": {"bulk modulus": 11, "isotropic shear modulus": 32, "isotropic Young's modulus": 66, "isotropic Poisson's ratio": -0.023}, "vCPU_hours": 1.3, "longest_run": "Our DFT code, PBE0 relaxation in a fixed cell for the elastic constants (2 atoms, 2,000 k-points, 1 step): 84 s on 16 vCPUs (AMD EPYC)", "notes_on_the_results": {"notes": ["With 2,744 k-points on the coarse mesh in place of 2,000, the bulk and shear moduli are 355 and 237 GPa, and single strains' stiffnesses move by up to 11%."]}}, {"method": "r²SCAN0", "program": "our DFT code", "structure_from": "r²SCAN0", "calculation": "small strains in a hybrid", "notes": ["Our DFT code strained the relaxed crystal in r²SCAN0. Its stresses are corrected for a coarse k-mesh by runs of r²SCAN."], "caution": "Some of these results are doubtful; see the notes after them.", "values": {"bulk modulus": 363, "isotropic shear modulus": 254, "isotropic Young's modulus": 617, "isotropic Poisson's ratio": 0.216}, "minus_measured": {"bulk modulus": 19, "isotropic shear modulus": 38, "isotropic Young's modulus": 80, "isotropic Poisson's ratio": -0.024}, "vCPU_hours": 1.9, "longest_run": "Our DFT code, r²SCAN0 relaxation in a fixed cell for the elastic constants (2 atoms, 2,000 k-points, 1 step): 2.0 min on 16 vCPUs (Intel Xeon)", "notes_on_the_results": {"notes": ["With 2,744 k-points on the coarse mesh in place of 2,000, the bulk and shear moduli are 362 and 241 GPa, and single strains' stiffnesses move by up to 12%."]}}, {"method": "r²SCANh", "program": "our DFT code", "structure_from": "r²SCANh", "calculation": "small strains in a hybrid", "notes": ["Our DFT code strained the relaxed crystal in r²SCANh. Its stresses are corrected for a coarse k-mesh by runs of r²SCAN."], "caution": "Some of these results are doubtful; see the notes after them.", "values": {"bulk modulus": 350, "isotropic shear modulus": 242, "isotropic Young's modulus": 590, "isotropic Poisson's ratio": 0.219}, "minus_measured": {"bulk modulus": 6, "isotropic shear modulus": 26, "isotropic Young's modulus": 53, "isotropic Poisson's ratio": -0.021}, "vCPU_hours": 1.8, "longest_run": "Our DFT code, r²SCANh single point for the elastic constants (2 atoms, 14×14×14 k-mesh): 2.4 min on 16 vCPUs (AMD EPYC)", "notes_on_the_results": {"notes": ["With 2,744 k-points on the coarse mesh in place of 2,000, the bulk and shear moduli are 350 and 236 GPa, and single strains' stiffnesses move by up to 5%."]}}]}, "notes_on_the_results": {"notes_on_several_methods": [{"methods": ["B3LYP", "HSE06", "HSE06+D3", "HSEsol", "PBE0", "r²SCAN0", "r²SCANh"], "note": "r²SCAN has next to no gap there, so that correction is rough."}]}}